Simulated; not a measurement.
{"formula": "NaF", "space_group": "Fm-3m", "property": "cell", "units": {"volume": "Å³ per atom", "a": "Å"}, "notes": ["The measured volume is a single paper's, mostly at room temperature, and other papers' can differ from it by 1 or 2%.", "A calculated cell leaves out zero-point and thermal expansion, unless its method names them.", "The starting structure is a measured one from the Crystallography Open Database, with 2 atoms in the primitive cell.", "A method without structure_from relaxed the crystal itself. Its time sums all of its runs on this crystal, with any search of magnetic orders. A method with structure_from starts from that ground state, whose runs its time leaves out, and so does one with relaxed_again_from, which then relaxes the crystal by its own method. Runs on elements and free atoms, which many crystals share, are mostly left out too. Machines differ, so like runs' times can differ severalfold. K-points are counted before symmetry."], "measured": [{"quantity": "volume", "value": 12.44, "conditions": "at 303 K", "source": "Deshpande, Acta Crystallographica, 1961; COD 9007457"}, {"quantity": "a", "value": 4.634, "conditions": "at 303 K", "source": "Deshpande, Acta Crystallographica, 1961; COD 9007457"}], "calculated": {"learned potentials": [{"method": "MACE-MPA-0 (a learned potential that was trained on PBE), at its own relaxed structure and not DFT's", "program": "UPET 0.3.1; MACE 0.3.16; ASE 3.30", "calculation": "a look by learned potentials", "values": {"volume": 13.33}, "minus_measured": {"volume": 0.89}, "vCPU_hours": 0.13, "longest_run": "The learned potentials MACE-MPA-0, PET-MAD, PET-OMat and PET-OMATPES, relaxation in each (4 atoms): 28 s on 4 vCPUs (AMD EPYC)", "time_is_shared_with": ["PET-MAD", "PET-OMATPES", "PET-OMat"]}, {"method": "PET-MAD (a learned potential that was trained on r²SCAN), at its own relaxed structure and not DFT's", "program": "UPET 0.3.1; MACE 0.3.16; ASE 3.30", "calculation": "a look by learned potentials", "values": {"volume": 12.12}, "minus_measured": {"volume": -0.32}, "vCPU_hours": 0.13, "longest_run": "The learned potentials MACE-MPA-0, PET-MAD, PET-OMat and PET-OMATPES, relaxation in each (4 atoms): 28 s on 4 vCPUs (AMD EPYC)", "time_is_shared_with": ["PET-OMATPES", "PET-OMat", "MACE-MPA-0"]}, {"method": "PET-OMat (a learned potential that was trained on PBE), at its own relaxed structure and not DFT's", "program": "UPET 0.3.1; MACE 0.3.16; ASE 3.30", "calculation": "a look by learned potentials", "values": {"volume": 12.93}, "minus_measured": {"volume": 0.49}, "vCPU_hours": 0.13, "longest_run": "The learned potentials MACE-MPA-0, PET-MAD, PET-OMat and PET-OMATPES, relaxation in each (4 atoms): 28 s on 4 vCPUs (AMD EPYC)", "time_is_shared_with": ["PET-MAD", "PET-OMATPES", "MACE-MPA-0"]}, {"method": "PET-OMATPES (a learned potential that was trained on r²SCAN), at its own relaxed structure and not DFT's", "program": "UPET 0.3.1; MACE 0.3.16; ASE 3.30", "calculation": "a look by learned potentials", "values": {"volume": 11.93}, "minus_measured": {"volume": -0.51}, "vCPU_hours": 0.13, "longest_run": "The learned potentials MACE-MPA-0, PET-MAD, PET-OMat and PET-OMATPES, relaxation in each (4 atoms): 28 s on 4 vCPUs (AMD EPYC)", "time_is_shared_with": ["PET-MAD", "PET-OMat", "MACE-MPA-0"]}], "the local density approximation": [{"method": "LDA", "program": "our DFT code", "values": {"volume": 11.41, "a": 4.502}, "minus_measured": {"volume": -1.03, "a": -0.132}, "volume_above_measured_percent": -8.3, "vCPU_hours": 0.0067, "longest_run": "Our DFT code, LDA single point (2 atoms, 12×12×12 k-mesh): 2 s on 4 vCPUs (Intel Xeon)"}], "GGAs": [{"method": "AM05", "program": "VASP 6.6.1", "values": {"volume": 12.84, "a": 4.683}, "minus_measured": {"volume": 0.4, "a": 0.049}, "volume_above_measured_percent": 3.2}, {"method": "BLYP", "program": "our DFT code", "values": {"volume": 13.09, "a": 4.714}, "minus_measured": {"volume": 0.65, "a": 0.08}, "volume_above_measured_percent": 5.3, "vCPU_hours": 0.011, "longest_run": "Our DFT code, BLYP relaxation (2 atoms, 7×7×7 k-mesh, 5 steps): 4 s on 4 vCPUs (Intel Xeon)"}, {"method": "PBE", "program": "VASP 6.6.1", "values": {"volume": 13.02, "a": 4.705}, "minus_measured": {"volume": 0.58, "a": 0.071}, "volume_above_measured_percent": 4.7}, {"method": "PBE", "program": "our DFT code", "values": {"volume": 12.99, "a": 4.701}, "minus_measured": {"volume": 0.55, "a": 0.067}, "volume_above_measured_percent": 4.4, "vCPU_hours": 0.013, "longest_run": "Our DFT code, PBE relaxation (2 atoms, 7×7×7 k-mesh, 5 steps): 8 s on 4 vCPUs (Intel Xeon)"}, {"method": "PBEsol", "program": "our DFT code", "values": {"volume": 12.39, "a": 4.628}, "minus_measured": {"volume": -0.05, "a": -0.006}, "volume_above_measured_percent": -0.4, "vCPU_hours": 0.0078, "longest_run": "Our DFT code, PBEsol relaxation (2 atoms, 7×7×7 k-mesh, 4 steps): 3 s on 4 vCPUs (Intel Xeon)"}, {"method": "PBEsol", "program": "VASP 6.6.1", "values": {"volume": 12.45, "a": 4.636}, "minus_measured": {"volume": 0.01, "a": 0.002}, "volume_above_measured_percent": 0.1}, {"method": "revPBE", "program": "our DFT code", "values": {"volume": 13.84, "a": 4.802}, "minus_measured": {"volume": 1.4, "a": 0.168}, "volume_above_measured_percent": 11.3, "vCPU_hours": 0.0067, "longest_run": "Our DFT code, revPBE relaxation (2 atoms, 7×7×7 k-mesh, 6 steps): 2 s on 4 vCPUs (Intel Xeon)"}, {"method": "RPBE", "program": "our DFT code", "values": {"volume": 13.99, "a": 4.819}, "minus_measured": {"volume": 1.55, "a": 0.185}, "volume_above_measured_percent": 12.5, "vCPU_hours": 0.0078, "longest_run": "Our DFT code, RPBE single point (2 atoms, 7×7×7 k-mesh, spin-polarised): 2 s on 4 vCPUs (Intel Xeon)"}, {"method": "PBEsol, at 300 K with vibrations, on the crystal relaxed again in that", "program": "Our DFT code; the learned potential PET-OMAD; the learned potential PET-MAD; the learned potential PET-OMat", "relaxed_again_from": "r²SCAN", "calculation": "quasi-harmonic phonons", "notes": ["Learned potentials only chose its wavevectors and screened its stability."], "values": {"volume": 12.86}, "details": {"volume": "and 12.39 without them"}, "minus_measured": {"volume": 0.42}, "vCPU_hours": 0.16, "longest_run": "Our DFT code, PBEsol single point (8 atoms, 112 k-points, 527 eV cutoff): 10 s on 4 vCPUs (Intel Xeon)"}], "GGAs with dispersion forces": [{"method": "BEEF-vdW", "program": "VASP 6.6.1", "values": {"volume": 13.24, "a": 4.731}, "minus_measured": {"volume": 0.8, "a": 0.097}, "volume_above_measured_percent": 6.4}, {"method": "optB86b-vdW", "program": "VASP 6.6.1", "values": {"volume": 12.57, "a": 4.65}, "minus_measured": {"volume": 0.13, "a": 0.016}, "volume_above_measured_percent": 1.0}, {"method": "optB88-vdW", "program": "VASP 6.6.1", "values": {"volume": 12.43, "a": 4.633}, "minus_measured": {"volume": -0.01, "a": -0.001}, "volume_above_measured_percent": 0.0}, {"method": "PBE+D3", "program": "our DFT code", "values": {"volume": 12.39, "a": 4.628}, "minus_measured": {"volume": -0.05, "a": -0.006}, "volume_above_measured_percent": -0.4, "vCPU_hours": 0.013, "longest_run": "Our DFT code, PBE+D3 relaxation (2 atoms, 7×7×7 k-mesh, 4 steps): 7 s on 4 vCPUs (Intel Xeon)"}, {"method": "rev-vdW-DF2", "program": "VASP 6.6.1", "values": {"volume": 12.57, "a": 4.65}, "minus_measured": {"volume": 0.13, "a": 0.016}, "volume_above_measured_percent": 1.0}, {"method": "revPBE+D3", "program": "our DFT code", "values": {"volume": 12.63, "a": 4.658}, "minus_measured": {"volume": 0.19, "a": 0.024}, "volume_above_measured_percent": 1.6, "vCPU_hours": 0.0089, "longest_run": "Our DFT code, revPBE+D3 relaxation (2 atoms, 7×7×7 k-mesh, 5 steps): 3 s on 4 vCPUs (Intel Xeon)"}, {"method": "rVV10", "program": "VASP 6.6.1", "values": {"volume": 12.44, "a": 4.634}, "minus_measured": {"volume": 0.0, "a": 0.0}, "volume_above_measured_percent": 0.0}, {"method": "vdW-DF-cx", "program": "VASP 6.6.1", "values": {"volume": 12.88, "a": 4.688}, "minus_measured": {"volume": 0.44, "a": 0.054}, "volume_above_measured_percent": 3.5}, {"method": "vdW-DF2", "program": "VASP 6.6.1", "values": {"volume": 12.77, "a": 4.675}, "minus_measured": {"volume": 0.33, "a": 0.041}, "volume_above_measured_percent": 2.7}, {"method": "vdW-DF3-opt2", "program": "VASP 6.6.1", "values": {"volume": 12.39, "a": 4.628}, "minus_measured": {"volume": -0.05, "a": -0.006}, "volume_above_measured_percent": -0.4}], "meta-GGAs": [{"method": "LAK", "program": "VASP 6.6.1", "values": {"volume": 11.68, "a": 4.538}, "minus_measured": {"volume": -0.76, "a": -0.096}, "volume_above_measured_percent": -6.1}, {"method": "MS2", "program": "VASP 6.6.1", "values": {"volume": 12.19, "a": 4.603}, "minus_measured": {"volume": -0.25, "a": -0.031}, "volume_above_measured_percent": -2.0}, {"method": "OFR2", "program": "VASP 6.6.1", "values": {"volume": 12.1, "a": 4.592}, "minus_measured": {"volume": -0.34, "a": -0.042}, "volume_above_measured_percent": -2.7}, {"method": "revTPSS", "program": "VASP 6.6.1", "values": {"volume": 12.7, "a": 4.667}, "minus_measured": {"volume": 0.26, "a": 0.033}, "volume_above_measured_percent": 2.1}, {"method": "r²SCAN", "program": "our DFT code", "values": {"volume": 12.12, "a": 4.594}, "minus_measured": {"volume": -0.32, "a": -0.04}, "volume_above_measured_percent": -2.5, "vCPU_hours": 0.0078, "longest_run": "Our DFT code, r²SCAN single point (2 atoms, 7×7×7 k-mesh, spin-polarised): 2 s on 4 vCPUs (Intel Xeon)"}, {"method": "r²SCAN", "program": "VASP 6.6.1", "values": {"volume": 11.99, "a": 4.578}, "minus_measured": {"volume": -0.45, "a": -0.056}, "volume_above_measured_percent": -3.6}, {"method": "r²SCAN", "program": "ABINIT 10.8.3", "values": {"volume": 12.27, "a": 4.613}, "minus_measured": {"volume": -0.17, "a": -0.021}, "volume_above_measured_percent": -1.3}, {"method": "r²SCAN+D3", "program": "our DFT code", "values": {"volume": 11.87, "a": 4.562}, "minus_measured": {"volume": -0.57, "a": -0.072}, "volume_above_measured_percent": -4.6, "vCPU_hours": 0.0089, "longest_run": "Our DFT code, r²SCAN+D3 relaxation (2 atoms, 7×7×7 k-mesh, 5 steps): 2 s on 4 vCPUs (Intel Xeon)"}, {"method": "r²SCAN+D4", "program": "our DFT code", "values": {"volume": 12.06, "a": 4.586}, "minus_measured": {"volume": -0.38, "a": -0.048}, "volume_above_measured_percent": -3.1, "vCPU_hours": 0.0078, "longest_run": "Our DFT code, r²SCAN+D4 relaxation (2 atoms, 7×7×7 k-mesh, 4 steps): 2 s on 4 vCPUs (Intel Xeon)"}, {"method": "r²SCAN+rVV10", "program": "our DFT code", "values": {"volume": 11.94, "a": 4.571}, "minus_measured": {"volume": -0.5, "a": -0.063}, "volume_above_measured_percent": -4.0, "vCPU_hours": 0.011, "longest_run": "Our DFT code, r²SCAN+rVV10 relaxation (2 atoms, 7×7×7 k-mesh, 6 steps): 3 s on 4 vCPUs (Intel Xeon)"}, {"method": "r²SCAN-L", "program": "VASP 6.6.1", "values": {"volume": 12.1, "a": 4.591}, "minus_measured": {"volume": -0.34, "a": -0.043}, "volume_above_measured_percent": -2.8}, {"method": "SCAN", "program": "VASP 6.6.1", "values": {"volume": 11.72, "a": 4.543}, "minus_measured": {"volume": -0.72, "a": -0.091}, "volume_above_measured_percent": -5.8}, {"method": "r²SCAN, at 300 K with vibrations", "program": "Our DFT code; the learned potential PET-OMAD; the learned potential PET-MAD; the learned potential PET-OMat", "structure_from": "r²SCAN", "calculation": "quasi-harmonic phonons", "notes": ["Learned potentials only chose its wavevectors and screened its stability."], "values": {"volume": 12.54}, "details": {"volume": "and 12.12 without them"}, "minus_measured": {"volume": 0.1}, "vCPU_hours": 0.3, "longest_run": "Our DFT code, r²SCAN single point (8 atoms, 100 k-points): 15 s on 4 vCPUs (Intel Xeon Platinum 8488C)"}], "hybrid functionals": [{"method": "B3LYP", "program": "our DFT code", "values": {"volume": 12.52, "a": 4.645}, "minus_measured": {"volume": 0.08, "a": 0.011}, "volume_above_measured_percent": 0.7, "vCPU_hours": 0.042, "longest_run": "Our DFT code, B3LYP relaxation (2 atoms, 5×5×5 k-mesh, 4 steps): 4 s on 16 vCPUs (Intel Xeon)"}, {"method": "HSE06", "program": "our DFT code", "values": {"volume": 12.46, "a": 4.637}, "minus_measured": {"volume": 0.02, "a": 0.003}, "volume_above_measured_percent": 0.2, "vCPU_hours": 0.032, "longest_run": "Our DFT code, HSE06 relaxation (2 atoms, 5×5×5 k-mesh, 4 steps): 4 s on 16 vCPUs (Intel Xeon)"}, {"method": "HSE06", "program": "VASP 6.6.1", "values": {"volume": 12.51, "a": 4.642}, "minus_measured": {"volume": 0.07, "a": 0.008}, "volume_above_measured_percent": 0.5}, {"method": "HSE06+D3", "program": "our DFT code", "values": {"volume": 11.75, "a": 4.547}, "minus_measured": {"volume": -0.69, "a": -0.087}, "volume_above_measured_percent": -5.5, "vCPU_hours": 0.068, "longest_run": "Our DFT code, HSE06+D3 relaxation (2 atoms, 5×5×5 k-mesh, 4 steps): 10 s on 16 vCPUs (Intel Xeon)"}, {"method": "HSEsol", "program": "our DFT code", "values": {"volume": 12.03, "a": 4.583}, "minus_measured": {"volume": -0.41, "a": -0.051}, "volume_above_measured_percent": -3.3, "vCPU_hours": 0.042, "longest_run": "Our DFT code, HSEsol relaxation (2 atoms, 5×5×5 k-mesh, 4 steps): 5 s on 16 vCPUs (Intel Xeon)"}, {"method": "PBE0", "program": "our DFT code", "values": {"volume": 12.45, "a": 4.636}, "minus_measured": {"volume": 0.01, "a": 0.002}, "volume_above_measured_percent": 0.1, "vCPU_hours": 0.057, "longest_run": "Our DFT code, PBE0 single point (2 atoms, 6×6×6 k-mesh): 6 s on 16 vCPUs (Intel Xeon)"}, {"method": "r²SCAN0", "program": "our DFT code", "values": {"volume": 11.88, "a": 4.564}, "minus_measured": {"volume": -0.56, "a": -0.07}, "volume_above_measured_percent": -4.5, "vCPU_hours": 0.039, "longest_run": "Our DFT code, r²SCAN0 relaxation (2 atoms, 5×5×5 k-mesh, 4 steps): 5 s on 16 vCPUs (Intel Xeon)"}, {"method": "r²SCANh", "program": "our DFT code", "values": {"volume": 12.03, "a": 4.582}, "minus_measured": {"volume": -0.41, "a": -0.052}, "volume_above_measured_percent": -3.3, "vCPU_hours": 0.071, "longest_run": "Our DFT code, r²SCANh relaxation (2 atoms, 5×5×5 k-mesh, 4 steps): 11 s on 16 vCPUs (Intel Xeon)"}], "quantum Monte Carlo and coupled clusters": [{"method": "AFQMC", "program": "Our DFT code; VASP 6.6.1", "structure_from": "r²SCAN", "calculation": "AFQMC on the volume", "qualified_as": {"volume": "in a supercell of 8 atoms, carried to the infinite crystal by the RPA"}, "uncertainty_of_the_calculation": {"volume": 0.16}, "notes": ["Our DFT code calculated the energy by auxiliary-field quantum Monte Carlo (AFQMC) at 10.97, 12.12 and 13.40 Å³ per atom, in a supercell of 8 atoms at one k-point, with a basis made from PBEsol's orbitals. VASP carried it to the infinite crystal by the random-phase approximation (RPA) on Hartree–Fock orbitals."], "values": {"volume": 12.2}, "minus_measured": {"volume": -0.24}}]}}